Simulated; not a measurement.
{"formula": "CaI2", "space_group": "P-3m1", "property": "cell", "units": {"volume": "Å³ per atom", "a": "Å", "c": "Å"}, "notes": ["The measured volume is a single paper's, mostly at room temperature, and other papers' can differ from it by 1 or 2%.", "A calculated cell leaves out zero-point and thermal expansion, unless its method names them.", "The starting structure is a calculated one from the Materials Project, with 3 atoms in the primitive cell.", "A method without structure_from relaxed the crystal itself. Its time sums all of its runs on this crystal, with any search of magnetic orders. A method with structure_from starts from that ground state, whose runs its time leaves out, and so does one with relaxed_again_from, which then relaxes the crystal by its own method. Runs on elements and free atoms, which many crystals share, are mostly left out too. Machines differ, so like runs' times can differ severalfold. K-points are counted before symmetry."], "caution": "Some of these results are doubtful; see the notes after them.", "measured": [{"quantity": "volume", "value": 40.33, "conditions": "at an unlisted temperature", "source": "Wyckoff, Crystal Structures, volume 1, 1963; COD 9009097"}, {"quantity": "a", "value": 4.48, "conditions": "at an unlisted temperature", "source": "Wyckoff, Crystal Structures, volume 1, 1963; COD 9009097"}, {"quantity": "c", "value": 6.96, "conditions": "at an unlisted temperature", "source": "Wyckoff, Crystal Structures, volume 1, 1963; COD 9009097"}], "calculated": {"learned potentials": [{"method": "MACE-MPA-0 (a learned potential that was trained on PBE), at its own relaxed structure and not DFT's", "program": "UPET 0.3.1; MACE 0.3.16; ASE 3.30", "calculation": "a look by learned potentials", "notes": ["If its parts are held together only weakly, the volume can be far off, since the energy then changes little with the gaps between them and no potential has dispersion."], "values": {"volume": 45.47}, "minus_measured": {"volume": 5.14}, "vCPU_hours": 0.29, "longest_run": "The learned potentials MACE-MPA-0, PET-MAD, PET-OMat and PET-OMATPES, relaxation in each (1 atom): 37 s on 4 vCPUs (AMD EPYC)", "time_is_shared_with": ["PET-MAD"]}, {"method": "PET-MAD (a learned potential that was trained on r²SCAN), at its own relaxed structure and not DFT's", "program": "UPET 0.3.1; MACE 0.3.16; ASE 3.30", "calculation": "a look by learned potentials", "notes": ["If its parts are held together only weakly, the volume can be far off, since the energy then changes little with the gaps between them and no potential has dispersion."], "values": {"volume": 42.41}, "minus_measured": {"volume": 2.08}, "vCPU_hours": 0.29, "longest_run": "The learned potentials MACE-MPA-0, PET-MAD, PET-OMat and PET-OMATPES, relaxation in each (1 atom): 37 s on 4 vCPUs (AMD EPYC)", "time_is_shared_with": ["MACE-MPA-0"]}], "the local density approximation": [{"method": "LDA", "program": "our DFT code", "values": {"volume": 36.93, "a": 4.35, "c": 6.761}, "minus_measured": {"volume": -3.4, "a": -0.13, "c": -0.199}, "volume_above_measured_percent": -8.4, "vCPU_hours": 0.028, "longest_run": "Our DFT code, LDA relaxation (3 atoms, 450 k-points, 6 steps): 10 s on 4 vCPUs (AMD EPYC)"}], "GGAs": [{"method": "AM05", "program": "VASP 6.6.1", "caution": "Some of these results are doubtful; see the notes after them.", "values": {"volume": 63.83}, "minus_measured": {"volume": 23.5}, "volume_above_measured_percent": 58.3}, {"method": "BLYP", "program": "our DFT code", "caution": "Some of these results are doubtful; see the notes after them.", "values": {"volume": 74.3}, "minus_measured": {"volume": 33.97}, "volume_above_measured_percent": 84.3, "vCPU_hours": 0.11, "longest_run": "Our DFT code, BLYP relaxation (3 atoms, 100 k-points, 27 steps): 49 s on 4 vCPUs (Intel Xeon)"}, {"method": "PBE", "program": "VASP 6.6.1", "values": {"volume": 46.91, "a": 4.543, "c": 7.874}, "minus_measured": {"volume": 6.58, "a": 0.063, "c": 0.914}, "volume_above_measured_percent": 16.3}, {"method": "PBE", "program": "our DFT code", "values": {"volume": 46.88, "a": 4.544, "c": 7.864}, "minus_measured": {"volume": 6.55, "a": 0.064, "c": 0.904}, "volume_above_measured_percent": 16.2, "vCPU_hours": 0.032, "longest_run": "Our DFT code, PBE relaxation (3 atoms, 100 k-points, 13 steps): 11 s on 4 vCPUs (AMD EPYC)"}, {"method": "PBEsol", "program": "our DFT code", "values": {"volume": 40.26, "a": 4.434, "c": 7.092}, "minus_measured": {"volume": -0.07, "a": -0.046, "c": 0.132}, "volume_above_measured_percent": -0.2, "vCPU_hours": 0.03, "longest_run": "Our DFT code, PBEsol relaxation (3 atoms, 100 k-points, 8 steps): 10 s on 4 vCPUs (Intel Xeon)"}, {"method": "PBEsol", "program": "VASP 6.6.1", "values": {"volume": 40.26, "a": 4.434, "c": 7.093}, "minus_measured": {"volume": -0.07, "a": -0.046, "c": 0.133}, "volume_above_measured_percent": -0.2}, {"method": "revPBE", "program": "our DFT code", "caution": "Some of these results are doubtful; see the notes after them.", "values": {"volume": 58.29, "a": 4.634, "c": 9.402}, "minus_measured": {"volume": 17.96, "a": 0.154, "c": 2.442}, "volume_above_measured_percent": 44.6, "vCPU_hours": 0.041, "longest_run": "Our DFT code, revPBE relaxation (3 atoms, 100 k-points, 18 steps): 17 s on 4 vCPUs (AMD EPYC)"}, {"method": "RPBE", "program": "our DFT code", "caution": "Some of these results are doubtful; see the notes after them.", "values": {"volume": 54.15, "a": 4.658, "c": 8.647}, "minus_measured": {"volume": 13.82, "a": 0.178, "c": 1.687}, "volume_above_measured_percent": 34.3, "vCPU_hours": 0.043, "longest_run": "Our DFT code, RPBE relaxation (3 atoms, 100 k-points, 15 steps): 25 s on 4 vCPUs (Intel Xeon)"}], "GGAs with dispersion forces": [{"method": "BEEF-vdW", "program": "VASP 6.6.1", "values": {"volume": 44.89, "a": 4.588, "c": 7.387}, "minus_measured": {"volume": 4.56, "a": 0.108, "c": 0.427}, "volume_above_measured_percent": 11.3}, {"method": "optB86b-vdW", "program": "VASP 6.6.1", "values": {"volume": 39.74, "a": 4.448, "c": 6.958}, "minus_measured": {"volume": -0.59, "a": -0.032, "c": -0.002}, "volume_above_measured_percent": -1.5}, {"method": "optB88-vdW", "program": "VASP 6.6.1", "values": {"volume": 40.17, "a": 4.47, "c": 6.966}, "minus_measured": {"volume": -0.16, "a": -0.01, "c": 0.006}, "volume_above_measured_percent": -0.4}, {"method": "PBE+D3", "program": "our DFT code", "values": {"volume": 39.29, "a": 4.434, "c": 6.924}, "minus_measured": {"volume": -1.04, "a": -0.046, "c": -0.036}, "volume_above_measured_percent": -2.6, "vCPU_hours": 0.029, "longest_run": "Our DFT code, PBE+D3 relaxation (3 atoms, 450 k-points, 5 steps): 9 s on 4 vCPUs (AMD EPYC)"}, {"method": "rev-vdW-DF2", "program": "VASP 6.6.1", "values": {"volume": 39.89, "a": 4.457, "c": 6.957}, "minus_measured": {"volume": -0.44, "a": -0.023, "c": -0.003}, "volume_above_measured_percent": -1.1}, {"method": "revPBE+D3", "program": "our DFT code", "values": {"volume": 38.6, "a": 4.417, "c": 6.856}, "minus_measured": {"volume": -1.73, "a": -0.063, "c": -0.104}, "volume_above_measured_percent": -4.3, "vCPU_hours": 0.03, "longest_run": "Our DFT code, revPBE+D3 relaxation (3 atoms, 450 k-points, 5 steps): 10 s on 4 vCPUs (AMD EPYC)"}, {"method": "rVV10", "program": "VASP 6.6.1", "values": {"volume": 40.21, "a": 4.487, "c": 6.92}, "minus_measured": {"volume": -0.12, "a": 0.007, "c": -0.04}, "volume_above_measured_percent": -0.3}, {"method": "vdW-DF-cx", "program": "VASP 6.6.1", "values": {"volume": 39.66, "a": 4.436, "c": 6.982}, "minus_measured": {"volume": -0.67, "a": -0.044, "c": 0.022}, "volume_above_measured_percent": -1.6}, {"method": "vdW-DF2", "program": "VASP 6.6.1", "values": {"volume": 43.63, "a": 4.601, "c": 7.14}, "minus_measured": {"volume": 3.3, "a": 0.121, "c": 0.18}, "volume_above_measured_percent": 8.2}, {"method": "vdW-DF3-opt2", "program": "VASP 6.6.1", "values": {"volume": 39.27, "a": 4.438, "c": 6.906}, "minus_measured": {"volume": -1.06, "a": -0.042, "c": -0.054}, "volume_above_measured_percent": -2.6}], "meta-GGAs": [{"method": "LAK", "program": "VASP 6.6.1", "values": {"volume": 42.17, "a": 4.548, "c": 7.064}, "minus_measured": {"volume": 1.84, "a": 0.068, "c": 0.104}, "volume_above_measured_percent": 4.6}, {"method": "MS2", "program": "VASP 6.6.1", "values": {"volume": 43.49, "a": 4.522, "c": 7.367}, "minus_measured": {"volume": 3.16, "a": 0.042, "c": 0.407}, "volume_above_measured_percent": 7.8}, {"method": "OFR2", "program": "VASP 6.6.1", "values": {"volume": 39.87, "a": 4.437, "c": 7.015}, "minus_measured": {"volume": -0.46, "a": -0.043, "c": 0.055}, "volume_above_measured_percent": -1.1}, {"method": "revTPSS", "program": "VASP 6.6.1", "caution": "Some of these results are doubtful; see the notes after them.", "values": {"volume": 51.82, "a": 4.52, "c": 8.788}, "minus_measured": {"volume": 11.49, "a": 0.04, "c": 1.828}, "volume_above_measured_percent": 28.5}, {"method": "r²SCAN", "program": "our DFT code", "values": {"volume": 42.73, "a": 4.518, "c": 7.25}, "minus_measured": {"volume": 2.4, "a": 0.038, "c": 0.29}, "volume_above_measured_percent": 6.0, "vCPU_hours": 0.053, "longest_run": "Our DFT code, r²SCAN single point with band energies (3 atoms, 100 k-points, bands at 68 k-points): 10 s on 4 vCPUs (AMD EPYC)"}, {"method": "r²SCAN", "program": "VASP 6.6.1", "values": {"volume": 42.7, "a": 4.516, "c": 7.252}, "minus_measured": {"volume": 2.37, "a": 0.036, "c": 0.292}, "volume_above_measured_percent": 5.9}, {"method": "r²SCAN", "program": "ABINIT 10.8.3", "values": {"volume": 42.65, "a": 4.515, "c": 7.248}, "minus_measured": {"volume": 2.32, "a": 0.035, "c": 0.288}, "volume_above_measured_percent": 5.8}, {"method": "r²SCAN+D3", "program": "our DFT code", "values": {"volume": 40.47, "a": 4.475, "c": 7}, "minus_measured": {"volume": 0.14, "a": -0.005, "c": 0.04}, "volume_above_measured_percent": 0.4, "vCPU_hours": 0.038, "longest_run": "Our DFT code, r²SCAN+D3 relaxation (3 atoms, 450 k-points, 3 steps): 11 s on 4 vCPUs (AMD EPYC)"}, {"method": "r²SCAN+D4", "program": "our DFT code", "values": {"volume": 41.06, "a": 4.49, "c": 7.055}, "minus_measured": {"volume": 0.73, "a": 0.01, "c": 0.095}, "volume_above_measured_percent": 1.8, "vCPU_hours": 0.039, "longest_run": "Our DFT code, r²SCAN+D4 relaxation (3 atoms, 100 k-points, 9 steps): 16 s on 4 vCPUs (AMD EPYC)"}, {"method": "r²SCAN+rVV10", "program": "our DFT code", "values": {"volume": 40.18, "a": 4.468, "c": 6.975}, "minus_measured": {"volume": -0.15, "a": -0.012, "c": 0.015}, "volume_above_measured_percent": -0.3, "vCPU_hours": 0.05, "longest_run": "Our DFT code, r²SCAN+rVV10 relaxation (3 atoms, 450 k-points, 4 steps): 15 s on 4 vCPUs (AMD EPYC)"}, {"method": "r²SCAN-L", "program": "VASP 6.6.1", "values": {"volume": 41.98, "a": 4.493, "c": 7.202}, "minus_measured": {"volume": 1.65, "a": 0.013, "c": 0.242}, "volume_above_measured_percent": 4.1}, {"method": "SCAN", "program": "VASP 6.6.1", "values": {"volume": 41.97, "a": 4.504, "c": 7.168}, "minus_measured": {"volume": 1.64, "a": 0.024, "c": 0.208}, "volume_above_measured_percent": 4.1}], "hybrid functionals": [{"method": "B3LYP", "program": "our DFT code", "caution": "Some of these results are doubtful; see the notes after them.", "values": {"volume": 67.92}, "minus_measured": {"volume": 27.59}, "volume_above_measured_percent": 68.4, "vCPU_hours": 1.8, "longest_run": "Our DFT code, B3LYP relaxation (3 atoms, 36 k-points, 11 steps): 4.2 min on 16 vCPUs (AMD EPYC)"}, {"method": "HSE06", "program": "our DFT code", "values": {"volume": 45.9, "a": 4.538, "c": 7.721}, "minus_measured": {"volume": 5.57, "a": 0.058, "c": 0.761}, "volume_above_measured_percent": 13.8, "vCPU_hours": 0.19, "longest_run": "Our DFT code, HSE06 relaxation (3 atoms, 36 k-points, 7 steps): 11 s on 16 vCPUs (AMD EPYC)"}, {"method": "HSE06", "program": "VASP 6.6.1", "values": {"volume": 45.89, "a": 4.535, "c": 7.728}, "minus_measured": {"volume": 5.56, "a": 0.055, "c": 0.768}, "volume_above_measured_percent": 13.8}, {"method": "HSE06+D3", "program": "our DFT code", "values": {"volume": 38.11, "a": 4.41, "c": 6.789}, "minus_measured": {"volume": -2.22, "a": -0.07, "c": -0.171}, "volume_above_measured_percent": -5.5, "vCPU_hours": 0.3, "longest_run": "Our DFT code, HSE06+D3 relaxation (3 atoms, 36 k-points, 6 steps): 43 s on 16 vCPUs (AMD EPYC)"}, {"method": "HSEsol", "program": "our DFT code", "values": {"volume": 41.1, "a": 4.462, "c": 7.151}, "minus_measured": {"volume": 0.77, "a": -0.018, "c": 0.191}, "volume_above_measured_percent": 1.9, "vCPU_hours": 0.26, "longest_run": "Our DFT code, HSEsol relaxation (3 atoms, 36 k-points, 7 steps): 40 s on 16 vCPUs (AMD EPYC)"}, {"method": "PBE0", "program": "our DFT code", "values": {"volume": 45.77, "a": 4.535, "c": 7.71}, "minus_measured": {"volume": 5.44, "a": 0.055, "c": 0.75}, "volume_above_measured_percent": 13.5, "vCPU_hours": 0.33, "longest_run": "Our DFT code, PBE0 relaxation (3 atoms, 36 k-points, 8 steps): 46 s on 16 vCPUs (Intel Xeon)"}, {"method": "r²SCAN0", "program": "our DFT code", "values": {"volume": 42.73, "a": 4.52, "c": 7.245}, "minus_measured": {"volume": 2.4, "a": 0.04, "c": 0.285}, "volume_above_measured_percent": 6.0, "vCPU_hours": 0.2, "longest_run": "Our DFT code, r²SCAN0 relaxation (3 atoms, 36 k-points, 4 steps): 30 s on 16 vCPUs (Intel Xeon)"}, {"method": "r²SCANh", "program": "our DFT code", "values": {"volume": 42.77, "a": 4.52, "c": 7.251}, "minus_measured": {"volume": 2.44, "a": 0.04, "c": 0.291}, "volume_above_measured_percent": 6.1, "vCPU_hours": 0.15, "longest_run": "Our DFT code, r²SCANh relaxation (3 atoms, 36 k-points, 3 steps): 15 s on 16 vCPUs (AMD EPYC)"}]}, "notes_on_the_results": {"notes_on_several_methods": [{"methods": ["AM05", "BLYP", "revPBE", "revTPSS", "B3LYP"], "note": "Its relaxation moved far from the starting structure, so its bonding may differ from the real crystal's."}, {"methods": ["AM05", "BLYP", "revPBE", "RPBE", "revTPSS", "B3LYP"], "note": "Its layers, chains or molecules are all but unbound in this functional, so its volume probably depends on where the relaxation stopped."}]}}